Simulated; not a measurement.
{"formula": "CsB3O5", "space_group": "P2_12_12_1", "property": "cell", "units": {"volume": "Å³ per atom", "a": "Å", "b": "Å", "c": "Å"}, "notes": ["The measured volume is a single paper's, mostly at room temperature, and other papers' can differ from it by 1 or 2%.", "A calculated cell leaves out zero-point and thermal expansion, unless its method names them.", "The starting structure is a measured one from the Crystallography Open Database, with 36 atoms in the primitive cell.", "A method without structure_from relaxed the crystal itself. Its time sums all of its runs on this crystal, with any search of magnetic orders. A method with structure_from starts from that ground state, whose runs its time leaves out, and so does one with relaxed_again_from, which then relaxes the crystal by its own method. Runs on elements and free atoms, which many crystals share, are mostly left out too. Machines differ, so like runs' times can differ severalfold. K-points are counted before symmetry."], "measured": [{"quantity": "volume", "value": 13.48, "conditions": "at an unlisted temperature", "source": "Krogh-Moe, Acta Crystallographica B, 1974; COD 2105428"}, {"quantity": "a", "value": 6.213, "conditions": "at an unlisted temperature", "source": "Krogh-Moe, Acta Crystallographica B, 1974; COD 2105428"}, {"quantity": "b", "value": 8.521, "conditions": "at an unlisted temperature", "source": "Krogh-Moe, Acta Crystallographica B, 1974; COD 2105428"}, {"quantity": "c", "value": 9.17, "conditions": "at an unlisted temperature", "source": "Krogh-Moe, Acta Crystallographica B, 1974; COD 2105428"}], "calculated": {"the local density approximation": [{"method": "LDA", "program": "our DFT code", "values": {"volume": 12.74, "a": 5.593, "b": 8.252, "c": 9.934}, "minus_measured": {"volume": -0.74, "a": -0.62, "b": -0.269, "c": 0.764}, "volume_above_measured_percent": -5.6, "vCPU_hours": 0.32, "longest_run": "Our DFT code, LDA single point (36 atoms, 24 k-points, spin-polarised): 31 s on 4 vCPUs (AMD EPYC)"}], "GGAs": [{"method": "AM05", "program": "VASP 6.6.1", "values": {"volume": 14.19, "a": 5.967, "b": 8.468, "c": 10.113}, "minus_measured": {"volume": 0.71, "a": -0.246, "b": -0.053, "c": 0.943}, "volume_above_measured_percent": 5.3}, {"method": "BLYP", "program": "our DFT code", "values": {"volume": 15.11, "a": 6.181, "b": 8.615, "c": 10.219}, "minus_measured": {"volume": 1.63, "a": -0.032, "b": 0.094, "c": 1.049}, "volume_above_measured_percent": 12.1, "vCPU_hours": 0.42, "longest_run": "Our DFT code, BLYP relaxation (36 atoms, 24 k-points, 10 steps): 44 s on 16 vCPUs (AMD EPYC)"}, {"method": "PBE", "program": "VASP 6.6.1", "values": {"volume": 14.48, "a": 6.056, "b": 8.531, "c": 10.092}, "minus_measured": {"volume": 1.0, "a": -0.157, "b": 0.01, "c": 0.922}, "volume_above_measured_percent": 7.4}, {"method": "PBE", "program": "our DFT code", "values": {"volume": 14.47, "a": 6.046, "b": 8.533, "c": 10.098}, "minus_measured": {"volume": 0.99, "a": -0.167, "b": 0.012, "c": 0.928}, "volume_above_measured_percent": 7.3, "vCPU_hours": 0.28, "longest_run": "Our DFT code, PBE single point (36 atoms, 24 k-points, spin-polarised): 34 s on 4 vCPUs (AMD EPYC)"}, {"method": "PBEsol", "program": "our DFT code", "values": {"volume": 13.62, "a": 5.826, "b": 8.402, "c": 10.018}, "minus_measured": {"volume": 0.14, "a": -0.387, "b": -0.119, "c": 0.848}, "volume_above_measured_percent": 1.0, "vCPU_hours": 0.37, "longest_run": "Our DFT code, PBEsol single point (36 atoms, 24 k-points, spin-polarised): 35 s on 4 vCPUs (AMD EPYC)"}, {"method": "PBEsol", "program": "VASP 6.6.1", "values": {"volume": 13.63, "a": 5.829, "b": 8.404, "c": 10.015}, "minus_measured": {"volume": 0.15, "a": -0.384, "b": -0.117, "c": 0.845}, "volume_above_measured_percent": 1.1}, {"method": "revPBE", "program": "our DFT code", "values": {"volume": 15.44, "a": 6.303, "b": 8.668, "c": 10.171}, "minus_measured": {"volume": 1.96, "a": 0.09, "b": 0.147, "c": 1.001}, "volume_above_measured_percent": 14.5, "vCPU_hours": 0.37, "longest_run": "Our DFT code, revPBE single point (36 atoms, 72 k-points): 28 s on 4 vCPUs (AMD EPYC)"}, {"method": "RPBE", "program": "our DFT code", "values": {"volume": 15.62, "a": 6.354, "b": 8.697, "c": 10.177}, "minus_measured": {"volume": 2.14, "a": 0.141, "b": 0.176, "c": 1.007}, "volume_above_measured_percent": 15.8, "vCPU_hours": 0.29, "longest_run": "Our DFT code, RPBE single point (36 atoms, 24 k-points, spin-polarised): 35 s on 4 vCPUs (AMD EPYC)"}], "GGAs with dispersion forces": [{"method": "BEEF-vdW", "program": "VASP 6.6.1", "values": {"volume": 14.54, "a": 6.174, "b": 8.609, "c": 9.848}, "minus_measured": {"volume": 1.06, "a": -0.039, "b": 0.088, "c": 0.678}, "volume_above_measured_percent": 7.8}, {"method": "optB86b-vdW", "program": "VASP 6.6.1", "values": {"volume": 13.39, "a": 6.221, "b": 8.523, "c": 9.093}, "minus_measured": {"volume": -0.09, "a": 0.008, "b": 0.002, "c": -0.077}, "volume_above_measured_percent": -0.7}, {"method": "optB88-vdW", "program": "VASP 6.6.1", "values": {"volume": 13.45, "a": 6.191, "b": 8.524, "c": 9.172}, "minus_measured": {"volume": -0.03, "a": -0.022, "b": 0.003, "c": 0.002}, "volume_above_measured_percent": -0.3}, {"method": "PBE+D3", "program": "our DFT code", "values": {"volume": 13.83, "a": 5.995, "b": 8.478, "c": 9.797}, "minus_measured": {"volume": 0.35, "a": -0.218, "b": -0.043, "c": 0.627}, "volume_above_measured_percent": 2.6, "vCPU_hours": 0.37, "longest_run": "Our DFT code, PBE+D3 single point (36 atoms, 24 k-points, spin-polarised): 33 s on 4 vCPUs (AMD EPYC)"}, {"method": "rev-vdW-DF2", "program": "VASP 6.6.1", "values": {"volume": 13.48, "a": 6.202, "b": 8.524, "c": 9.179}, "minus_measured": {"volume": 0.0, "a": -0.011, "b": 0.003, "c": 0.009}, "volume_above_measured_percent": 0.0}, {"method": "revPBE+D3", "program": "our DFT code", "values": {"volume": 14.0, "a": 6.431, "b": 8.613, "c": 9.098}, "minus_measured": {"volume": 0.52, "a": 0.218, "b": 0.092, "c": -0.072}, "volume_above_measured_percent": 3.8, "vCPU_hours": 0.24, "longest_run": "Our DFT code, revPBE+D3 single point (36 atoms, 24 k-points, spin-polarised): 37 s on 4 vCPUs (AMD EPYC)"}, {"method": "rVV10", "program": "VASP 6.6.1", "values": {"volume": 13.54, "a": 6.141, "b": 8.524, "c": 9.309}, "minus_measured": {"volume": 0.06, "a": -0.072, "b": 0.003, "c": 0.139}, "volume_above_measured_percent": 0.4}, {"method": "vdW-DF-cx", "program": "VASP 6.6.1", "values": {"volume": 13.45, "a": 6.225, "b": 8.528, "c": 9.119}, "minus_measured": {"volume": -0.03, "a": 0.012, "b": 0.007, "c": -0.051}, "volume_above_measured_percent": -0.3}, {"method": "vdW-DF2", "program": "VASP 6.6.1", "values": {"volume": 14.28, "a": 6.04, "b": 8.565, "c": 9.936}, "minus_measured": {"volume": 0.8, "a": -0.173, "b": 0.044, "c": 0.766}, "volume_above_measured_percent": 5.9}, {"method": "vdW-DF3-opt2", "program": "VASP 6.6.1", "values": {"volume": 13.31, "a": 6.194, "b": 8.505, "c": 9.096}, "minus_measured": {"volume": -0.17, "a": -0.019, "b": -0.016, "c": -0.074}, "volume_above_measured_percent": -1.3}], "meta-GGAs": [{"method": "LAK", "program": "VASP 6.6.1", "values": {"volume": 13.56, "a": 6.181, "b": 8.518, "c": 9.271}, "minus_measured": {"volume": 0.08, "a": -0.032, "b": -0.003, "c": 0.101}, "volume_above_measured_percent": 0.5}, {"method": "MS2", "program": "VASP 6.6.1", "values": {"volume": 13.75, "a": 6.044, "b": 8.463, "c": 9.678}, "minus_measured": {"volume": 0.27, "a": -0.169, "b": -0.058, "c": 0.508}, "volume_above_measured_percent": 2.0}, {"method": "revTPSS", "program": "VASP 6.6.1", "values": {"volume": 14.13, "a": 5.972, "b": 8.485, "c": 10.036}, "minus_measured": {"volume": 0.65, "a": -0.241, "b": -0.036, "c": 0.866}, "volume_above_measured_percent": 4.8}, {"method": "r²SCAN", "program": "our DFT code", "values": {"volume": 13.67, "a": 6.047, "b": 8.48, "c": 9.599}, "minus_measured": {"volume": 0.19, "a": -0.166, "b": -0.041, "c": 0.429}, "volume_above_measured_percent": 1.4, "vCPU_hours": 0.5, "longest_run": "Our DFT code, r²SCAN relaxation (36 atoms, 24 k-points, 9 steps): 35 s on 16 vCPUs (Intel Xeon)"}, {"method": "r²SCAN", "program": "VASP 6.6.1", "values": {"volume": 13.63, "a": 6.222, "b": 8.524, "c": 9.254}, "minus_measured": {"volume": 0.15, "a": 0.009, "b": 0.003, "c": 0.084}, "volume_above_measured_percent": 1.1}, {"method": "r²SCAN", "program": "ABINIT 10.8.3", "values": {"volume": 13.68, "a": 6.237, "b": 8.533, "c": 9.255}, "minus_measured": {"volume": 0.2, "a": 0.024, "b": 0.012, "c": 0.085}, "volume_above_measured_percent": 1.5}, {"method": "r²SCAN+D3", "program": "our DFT code", "values": {"volume": 13.27, "a": 6.417, "b": 8.537, "c": 8.724}, "minus_measured": {"volume": -0.21, "a": 0.204, "b": 0.016, "c": -0.446}, "volume_above_measured_percent": -1.6, "vCPU_hours": 0.36, "longest_run": "Our DFT code, r²SCAN+D3 single point with band energies (36 atoms, 24 k-points, bands at 57 k-points): 27 s on 16 vCPUs (Intel Xeon)"}, {"method": "r²SCAN+D4", "program": "our DFT code", "values": {"volume": 13.4, "a": 6.19, "b": 8.498, "c": 9.171}, "minus_measured": {"volume": -0.08, "a": -0.023, "b": -0.023, "c": 0.001}, "volume_above_measured_percent": -0.6, "vCPU_hours": 0.28, "longest_run": "Our DFT code, r²SCAN+D4 single point (36 atoms, 72 k-points): 16 s on 16 vCPUs (Intel Xeon)"}, {"method": "r²SCAN+rVV10", "program": "our DFT code", "values": {"volume": 13.05, "a": 6.545, "b": 8.54, "c": 8.403}, "minus_measured": {"volume": -0.43, "a": 0.332, "b": 0.019, "c": -0.767}, "volume_above_measured_percent": -3.2, "vCPU_hours": 0.52, "longest_run": "Our DFT code, r²SCAN+rVV10 single point with band energies (36 atoms, 24 k-points, bands at 57 k-points): 46 s on 16 vCPUs (Intel Xeon)"}, {"method": "SCAN", "program": "VASP 6.6.1", "values": {"volume": 13.45, "a": 6.235, "b": 8.497, "c": 9.139}, "minus_measured": {"volume": -0.03, "a": 0.022, "b": -0.024, "c": -0.031}, "volume_above_measured_percent": -0.3}], "hybrid functionals": [{"method": "B3LYP", "program": "our DFT code", "values": {"volume": 14.53, "a": 6.093, "b": 8.535, "c": 10.055}, "minus_measured": {"volume": 1.05, "a": -0.12, "b": 0.014, "c": 0.885}, "volume_above_measured_percent": 7.7, "vCPU_hours": 0.89, "longest_run": "Our DFT code, B3LYP relaxation (36 atoms, 8 k-points, 8 steps): 52 s on 16 vCPUs (AMD EPYC)"}, {"method": "HSE06", "program": "our DFT code", "values": {"volume": 14.04, "a": 6.003, "b": 8.471, "c": 9.941}, "minus_measured": {"volume": 0.56, "a": -0.21, "b": -0.05, "c": 0.771}, "volume_above_measured_percent": 4.1, "vCPU_hours": 1.0, "longest_run": "Our DFT code, HSE06 single point with band energies (36 atoms, 12 k-points, bands at 1 k-point): 55 s on 16 vCPUs (Intel Xeon)"}, {"method": "HSE06", "program": "VASP 6.6.1", "values": {"volume": 14.04, "a": 6.016, "b": 8.47, "c": 9.918}, "minus_measured": {"volume": 0.56, "a": -0.197, "b": -0.051, "c": 0.748}, "volume_above_measured_percent": 4.1}, {"method": "HSE06+D3", "program": "our DFT code", "values": {"volume": 13.32, "a": 5.996, "b": 8.419, "c": 9.499}, "minus_measured": {"volume": -0.16, "a": -0.217, "b": -0.102, "c": 0.329}, "volume_above_measured_percent": -1.2, "vCPU_hours": 1.2, "longest_run": "Our DFT code, HSE06+D3 relaxation (36 atoms, 8 k-points, 11 steps): 74 s on 16 vCPUs (AMD EPYC)"}, {"method": "HSEsol", "program": "our DFT code", "values": {"volume": 13.42, "a": 5.847, "b": 8.375, "c": 9.868}, "minus_measured": {"volume": -0.06, "a": -0.366, "b": -0.146, "c": 0.698}, "volume_above_measured_percent": -0.5, "vCPU_hours": 5.8, "longest_run": "Our DFT code, HSEsol relaxation (36 atoms, 8 k-points, 11 steps): 18 min on 16 vCPUs (Intel Xeon)"}, {"method": "PBE0", "program": "our DFT code", "values": {"volume": 14.02, "a": 5.999, "b": 8.471, "c": 9.935}, "minus_measured": {"volume": 0.54, "a": -0.214, "b": -0.05, "c": 0.765}, "volume_above_measured_percent": 4.0, "vCPU_hours": 1.2, "longest_run": "Our DFT code, PBE0 relaxation (36 atoms, 8 k-points, 7 steps): 2.1 min on 16 vCPUs (Intel Xeon)"}, {"method": "r²SCAN0", "program": "our DFT code", "values": {"volume": 13.5, "a": 5.999, "b": 8.438, "c": 9.603}, "minus_measured": {"volume": 0.02, "a": -0.214, "b": -0.083, "c": 0.433}, "volume_above_measured_percent": 0.1, "vCPU_hours": 1.2, "longest_run": "Our DFT code, r²SCAN0 relaxation (36 atoms, 8 k-points, 6 steps): 98 s on 16 vCPUs (Intel Xeon)"}, {"method": "r²SCANh", "program": "our DFT code", "values": {"volume": 13.6, "a": 6.026, "b": 8.463, "c": 9.604}, "minus_measured": {"volume": 0.12, "a": -0.187, "b": -0.058, "c": 0.434}, "volume_above_measured_percent": 0.9, "vCPU_hours": 0.78, "longest_run": "Our DFT code, r²SCANh relaxation (36 atoms, 8 k-points, 5 steps): 39 s on 16 vCPUs (AMD EPYC)"}]}, "without_a_value": [{"methods": ["r²SCAN-L in VASP"], "why": "Our set-up doesn't run it."}, {"methods": ["OFR2 in VASP"], "why": "Our set-up doesn't run it."}]}